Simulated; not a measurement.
{"formula": "Ni3V2O8", "space_group": "Cmce", "property": "thermal expansion", "units": {"linear thermal expansion": "10⁻⁶/K"}, "notes": ["The starting structure is a measured one from the Crystallography Open Database, with 26 atoms in the primitive cell.", "Each ground state has the lowest of a few collinear magnetic orders, which needn't be the real crystal's.", "A method without structure_from relaxed the crystal itself. Its time sums all of its runs on this crystal, with any search of magnetic orders. A method with structure_from starts from that ground state, whose runs its time leaves out, and so does one with relaxed_again_from, which then relaxes the crystal by its own method. Runs on elements and free atoms, which many crystals share, are mostly left out too. Machines differ, so like runs' times can differ severalfold. K-points are counted before symmetry."], "measured": [{"quantity": "linear thermal expansion", "value": 8, "conditions": "at room temperature", "source": "quoted by Rahimi Mosafer et al., Inorganic Chemistry, 2026"}], "calculated": {"learned potentials": [{"method": "PET-OMat, quasi-harmonic to first order, on a structure that the potential relaxed and DFT didn't, at 300 K", "program": "the learned potential PET-OMat", "relaxed_again_from": "r²SCAN+U", "calculation": "quasi-harmonic phonons in a learned potential", "qualified_as": {"linear thermal expansion": "a mean over directions"}, "notes": ["This first-order formula was chosen here over the full quasi-harmonic one because it matched measured expansions better, and this crystal may have been among those compared."], "values": {"linear thermal expansion": 8.91}, "minus_measured": {"linear thermal expansion": 0.91}, "vCPU_hours": 0.68, "longest_run": "The learned potential PET-OMat, relaxation, and quasi-harmonic phonons in supercells (26-atom unit cell): 10 min on 4 vCPUs (AMD EPYC)", "notes_on_the_results": {"notes": ["The axes are those of its cell in Cmce, with a = 6.01, b = 11.55 and c = 8.36 Å. The values along them are very unsure: the length of our pulls alone can part two equivalent directions by 10 × 10⁻⁶/K, as it did when hcp Zr was treated as orthorhombic. It leaves out electrons, spins, defects, melting and other changes of phase, and any anharmonicity beyond the modes' shift with strain."]}}], "GGAs": [{"method": "PBEsol, quasi-harmonic to first order, at 300 K, on the crystal relaxed again in that", "program": "The DFT code; the learned potential PET-OMat", "relaxed_again_from": "r²SCAN+U", "calculation": "quasi-harmonic phonons", "magnetic_order_of_its_ground_state": "ferrimagnetic, undecided", "qualified_as": {"linear thermal expansion": "a mean over directions"}, "notes": ["Learned potentials only chose its wavevectors and screened its stability.", "This first-order formula was chosen here over the full quasi-harmonic one because it matched measured expansions better, and this crystal may have been among those compared."], "values": {"linear thermal expansion": 7.03}, "minus_measured": {"linear thermal expansion": -0.97}, "vCPU_hours": 34, "longest_run": "PBEsol single point (52 atoms, 96 k-points, spin-polarised): 5.4 min on 16 vCPUs (Intel Xeon)"}], "functionals with a Hubbard U": [{"method": "r²SCAN+U, quasi-harmonic to first order, at 300 K", "program": "The DFT code; the learned potential PET-OMat", "structure_from": "r²SCAN+U", "calculation": "quasi-harmonic phonons", "magnetic_order_of_its_ground_state": "ferrimagnetic, undecided", "qualified_as": {"linear thermal expansion": "a mean over directions"}, "notes": ["Learned potentials only chose its wavevectors and screened its stability.", "This first-order formula was chosen here over the full quasi-harmonic one because it matched measured expansions better, and this crystal may have been among those compared."], "values": {"linear thermal expansion": 7.28}, "minus_measured": {"linear thermal expansion": -0.72}, "vCPU_hours": 25, "longest_run": "r²SCAN+U single point (52 atoms, 32 k-points, spin-polarised): 4.7 min on 16 vCPUs (Intel Xeon)"}]}, "without_a_value": [{"methods": ["quasi-harmonic phonons in a learned potential (potential: PET-MAD)"], "why": "Our set-up doesn't run it: PET-MAD learned from calculations without spin."}, {"methods": ["quasi-harmonic phonons in a learned potential (potential: PET-OMAD)"], "why": "Our set-up doesn't run it: PET-OMAD learned from calculations without spin."}], "notes_on_the_results": {"notes": ["The ground states with a U are in r²SCAN+U (U = 2.4 eV on Ni and 1 eV on V)."]}}